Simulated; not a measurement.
{"formula": "LiI", "space_group": "Fm-3m", "property": "optical phonons", "units": {"highest phonon at Γ without LO–TO splitting": "cm⁻¹"}, "notes": ["A measured frequency includes anharmonicity, which a harmonic one leaves out, and a mode that the measurement doesn't see can lie higher.", "The starting structure is a measured one from the Crystallography Open Database, with 2 atoms in the primitive cell.", "A method without structure_from relaxed the crystal itself. Its time sums all of its runs on this crystal, with any search of magnetic orders. A method with structure_from starts from that ground state, whose runs its time leaves out, and so does one with relaxed_again_from, which then relaxes the crystal by its own method. Runs on elements and free atoms, which many crystals share, are mostly left out too. Machines differ, so like runs' times can differ severalfold. K-points are counted before symmetry."], "measured": [{"quantity": "highest zone-centre phonon that isn't an LO mode", "value": 144, "conditions": "by far-infrared transmission, on a film", "source": "Fuller, thesis, 1965"}], "calculated": {"learned potentials": [{"method": "PET-MAD, harmonic, on a structure that the potential relaxed and DFT didn't", "program": "the learned potential PET-MAD", "relaxed_again_from": "r²SCAN+rVV10", "calculation": "harmonic phonons in a learned potential", "values": {"highest phonon at Γ without LO–TO splitting": 131}, "minus_measured": {"highest phonon at Γ without LO–TO splitting": -13}, "vCPU_hours": 0.022, "longest_run": "phonopy, phonon spectrum and thermal properties from given force constants (2 atoms): 2 s on 4 vCPUs (AMD EPYC)"}, {"method": "PET-OMAD, harmonic, on a structure that the potential relaxed and DFT didn't", "program": "the learned potential PET-OMAD", "relaxed_again_from": "r²SCAN+rVV10", "calculation": "harmonic phonons in a learned potential", "values": {"highest phonon at Γ without LO–TO splitting": 156}, "minus_measured": {"highest phonon at Γ without LO–TO splitting": 12}, "vCPU_hours": 0.02, "longest_run": "phonopy, phonon spectrum and thermal properties from given force constants (2 atoms): 3 s on 4 vCPUs (AMD EPYC)"}, {"method": "PET-OMat, harmonic, on a structure that the potential relaxed and DFT didn't", "program": "the learned potential PET-OMat", "relaxed_again_from": "r²SCAN+rVV10", "calculation": "harmonic phonons in a learned potential", "values": {"highest phonon at Γ without LO–TO splitting": 121}, "minus_measured": {"highest phonon at Γ without LO–TO splitting": -23}, "vCPU_hours": 0.022, "longest_run": "phonopy, phonon spectrum and thermal properties from given force constants (2 atoms): 3 s on 4 vCPUs (AMD EPYC)"}], "the local density approximation": [{"method": "LDA", "program": "our DFT code", "structure_from": "LDA", "calculation": "lattice dynamics at Γ", "values": {"highest phonon at Γ without LO–TO splitting": 169}, "minus_measured": {"highest phonon at Γ without LO–TO splitting": 25}, "vCPU_hours": 0.0033, "longest_run": "Our DFT code, LDA DFPT Γ-point phonons with their ground state (2 atoms, 6×6×6 k-mesh): 3 s on 4 vCPUs (Intel Xeon)"}], "GGAs": [{"method": "AM05", "program": "VASP 6.6.1", "structure_from": "AM05", "calculation": "lattice dynamics at Γ", "values": {"highest phonon at Γ without LO–TO splitting": 134}, "minus_measured": {"highest phonon at Γ without LO–TO splitting": -10}}, {"method": "BLYP", "program": "our DFT code", "structure_from": "BLYP", "calculation": "lattice dynamics at Γ", "qualified_as": {"highest phonon at Γ without LO–TO splitting": "negative for an imaginary frequency, though too near zero to be told from a real one"}, "caution": "Some of these results are doubtful; see the notes after them.", "values": {"highest phonon at Γ without LO–TO splitting": -29.4}, "vCPU_hours": 0.0033, "longest_run": "Our DFT code, BLYP DFPT Γ-point phonons with their ground state (2 atoms, 6×6×6 k-mesh): 3 s on 4 vCPUs (Intel Xeon)", "notes_on_the_results": {"notes": ["The lowest frequency is too near zero to tell whether the crystal would distort, since for such a vibration a real one under 47 cm⁻¹ can't be told from an imaginary one."]}}, {"method": "PBE", "program": "our DFT code", "structure_from": "PBE", "calculation": "lattice dynamics at Γ", "values": {"highest phonon at Γ without LO–TO splitting": 117}, "minus_measured": {"highest phonon at Γ without LO–TO splitting": -27}, "vCPU_hours": 0.0022, "longest_run": "Our DFT code, PBE DFPT Γ-point phonons with their ground state (2 atoms, 6×6×6 k-mesh): 2 s on 4 vCPUs (Intel Xeon)"}, {"method": "PBEsol", "program": "our DFT code", "structure_from": "PBEsol", "calculation": "lattice dynamics at Γ", "values": {"highest phonon at Γ without LO–TO splitting": 158}, "minus_measured": {"highest phonon at Γ without LO–TO splitting": 14}, "vCPU_hours": 0.0022, "longest_run": "Our DFT code, PBEsol DFPT Γ-point phonons with their ground state (2 atoms, 6×6×6 k-mesh): 2 s on 4 vCPUs (Intel Xeon)"}, {"method": "revPBE", "program": "our DFT code", "structure_from": "revPBE", "calculation": "lattice dynamics at Γ", "values": {"highest phonon at Γ without LO–TO splitting": 89.0}, "minus_measured": {"highest phonon at Γ without LO–TO splitting": -55.0}, "vCPU_hours": 0.0033, "longest_run": "Our DFT code, revPBE DFPT Γ-point phonons with their ground state (2 atoms, 6×6×6 k-mesh): 3 s on 4 vCPUs (Intel Xeon)"}, {"method": "RPBE", "program": "our DFT code", "structure_from": "RPBE", "calculation": "lattice dynamics at Γ", "values": {"highest phonon at Γ without LO–TO splitting": 79.3}, "minus_measured": {"highest phonon at Γ without LO–TO splitting": -64.7}, "vCPU_hours": 0.0022, "longest_run": "Our DFT code, RPBE DFPT Γ-point phonons with their ground state (2 atoms, 6×6×6 k-mesh): 2 s on 4 vCPUs (Intel Xeon)"}], "GGAs with dispersion forces": [{"method": "BEEF-vdW", "program": "VASP 6.6.1", "structure_from": "BEEF-vdW", "calculation": "lattice dynamics at Γ", "values": {"highest phonon at Γ without LO–TO splitting": 108}, "minus_measured": {"highest phonon at Γ without LO–TO splitting": -36}}, {"method": "optB86b-vdW", "program": "VASP 6.6.1", "structure_from": "optB86b-vdW", "calculation": "lattice dynamics at Γ", "values": {"highest phonon at Γ without LO–TO splitting": 151}, "minus_measured": {"highest phonon at Γ without LO–TO splitting": 7}}, {"method": "optB88-vdW", "program": "VASP 6.6.1", "structure_from": "optB88-vdW", "calculation": "lattice dynamics at Γ", "values": {"highest phonon at Γ without LO–TO splitting": 136}, "minus_measured": {"highest phonon at Γ without LO–TO splitting": -8}}, {"method": "PBE+D3", "program": "our DFT code", "structure_from": "PBE+D3", "calculation": "lattice dynamics at Γ", "values": {"highest phonon at Γ without LO–TO splitting": 166}, "minus_measured": {"highest phonon at Γ without LO–TO splitting": 22}, "vCPU_hours": 0.0033, "longest_run": "Our DFT code, PBE+D3 DFPT Γ-point phonons with their ground state (2 atoms, 6×6×6 k-mesh): 3 s on 4 vCPUs (Intel Xeon)"}, {"method": "rev-vdW-DF2", "program": "VASP 6.6.1", "structure_from": "rev-vdW-DF2", "calculation": "lattice dynamics at Γ", "values": {"highest phonon at Γ without LO–TO splitting": 145}, "minus_measured": {"highest phonon at Γ without LO–TO splitting": 1}}, {"method": "revPBE+D3", "program": "our DFT code", "structure_from": "revPBE+D3", "calculation": "lattice dynamics at Γ", "values": {"highest phonon at Γ without LO–TO splitting": 188}, "minus_measured": {"highest phonon at Γ without LO–TO splitting": 44}, "vCPU_hours": 0.0022, "longest_run": "Our DFT code, revPBE+D3 DFPT Γ-point phonons with their ground state (2 atoms, 6×6×6 k-mesh): 2 s on 4 vCPUs (Intel Xeon)"}, {"method": "rVV10", "program": "VASP 6.6.1", "structure_from": "rVV10", "calculation": "lattice dynamics at Γ", "values": {"highest phonon at Γ without LO–TO splitting": 130}, "minus_measured": {"highest phonon at Γ without LO–TO splitting": -14}}, {"method": "vdW-DF-cx", "program": "VASP 6.6.1", "structure_from": "vdW-DF-cx", "calculation": "lattice dynamics at Γ", "values": {"highest phonon at Γ without LO–TO splitting": 167}, "minus_measured": {"highest phonon at Γ without LO–TO splitting": 23}}, {"method": "vdW-DF2", "program": "VASP 6.6.1", "structure_from": "vdW-DF2", "calculation": "lattice dynamics at Γ", "values": {"highest phonon at Γ without LO–TO splitting": 65.7}, "minus_measured": {"highest phonon at Γ without LO–TO splitting": -78.3}}, {"method": "vdW-DF3-opt2", "program": "VASP 6.6.1", "structure_from": "vdW-DF3-opt2", "calculation": "lattice dynamics at Γ", "values": {"highest phonon at Γ without LO–TO splitting": 151}, "minus_measured": {"highest phonon at Γ without LO–TO splitting": 7}}], "meta-GGAs": [{"method": "LAK", "program": "VASP 6.6.1", "relaxed_again_from": "LAK", "calculation": "lattice dynamics at Γ", "values": {"highest phonon at Γ without LO–TO splitting": 71.7}, "minus_measured": {"highest phonon at Γ without LO–TO splitting": -72.3}, "notes_on_the_results": {"notes": ["VASP left the PAW compensation charge out of the functional (LNOAUGXC), except in each run's rough start in PBEsol."]}}, {"method": "MS2", "program": "VASP 6.6.1", "structure_from": "MS2", "calculation": "lattice dynamics at Γ", "values": {"highest phonon at Γ without LO–TO splitting": 130}, "minus_measured": {"highest phonon at Γ without LO–TO splitting": -14}}, {"method": "r²SCAN", "program": "our DFT code", "structure_from": "r²SCAN", "calculation": "lattice dynamics at Γ", "values": {"highest phonon at Γ without LO–TO splitting": 125}, "minus_measured": {"highest phonon at Γ without LO–TO splitting": -19}, "vCPU_hours": 0.0044, "longest_run": "Our DFT code, r²SCAN DFPT Γ-point phonons with their ground state (2 atoms, 6×6×6 k-mesh): 4 s on 4 vCPUs (Intel Xeon)"}, {"method": "r²SCAN+D3", "program": "our DFT code", "structure_from": "r²SCAN+D3", "calculation": "lattice dynamics at Γ", "values": {"highest phonon at Γ without LO–TO splitting": 146}, "minus_measured": {"highest phonon at Γ without LO–TO splitting": 2}, "vCPU_hours": 0.0044, "longest_run": "Our DFT code, r²SCAN+D3 DFPT Γ-point phonons with their ground state (2 atoms, 6×6×6 k-mesh): 4 s on 4 vCPUs (Intel Xeon)"}, {"method": "r²SCAN+D4", "program": "our DFT code", "structure_from": "r²SCAN+D4", "calculation": "lattice dynamics at Γ", "values": {"highest phonon at Γ without LO–TO splitting": 134}, "minus_measured": {"highest phonon at Γ without LO–TO splitting": -10}, "vCPU_hours": 0.0078, "longest_run": "Our DFT code, r²SCAN+D4 finite-difference Γ-point phonons with their ground state (2 atoms, 6×6×6 k-mesh): 7 s on 4 vCPUs (Intel Xeon)"}, {"method": "r²SCAN+rVV10", "program": "our DFT code", "structure_from": "r²SCAN+rVV10", "calculation": "lattice dynamics at Γ", "values": {"highest phonon at Γ without LO–TO splitting": 145}, "minus_measured": {"highest phonon at Γ without LO–TO splitting": 1}, "vCPU_hours": 0.036, "longest_run": "Our DFT code, r²SCAN+rVV10 finite-difference Γ-point phonons with their ground state (2 atoms, 6×6×6 k-mesh): 32 s on 4 vCPUs (Intel Xeon)"}, {"method": "SCAN", "program": "VASP 6.6.1", "relaxed_again_from": "SCAN", "calculation": "lattice dynamics at Γ", "values": {"highest phonon at Γ without LO–TO splitting": 124}, "minus_measured": {"highest phonon at Γ without LO–TO splitting": -20}, "notes_on_the_results": {"notes": ["VASP left the PAW compensation charge out of the functional (LNOAUGXC), except in each run's rough start in PBEsol."]}}], "hybrid functionals": [{"method": "B3LYP", "program": "our DFT code", "structure_from": "B3LYP", "calculation": "lattice dynamics at Γ", "values": {"highest phonon at Γ without LO–TO splitting": 27.8}, "minus_measured": {"highest phonon at Γ without LO–TO splitting": -116.2}, "vCPU_hours": 0.08, "longest_run": "Our DFT code, B3LYP DFPT Γ-point phonons with their ground state (2 atoms, 6×6×6 k-mesh): 18 s on 16 vCPUs (Intel Xeon)"}, {"method": "HSE06", "program": "our DFT code", "structure_from": "HSE06", "calculation": "lattice dynamics at Γ", "values": {"highest phonon at Γ without LO–TO splitting": 114}, "minus_measured": {"highest phonon at Γ without LO–TO splitting": -30}, "vCPU_hours": 0.084, "longest_run": "Our DFT code, HSE06 DFPT Γ-point phonons with their ground state (2 atoms, 6×6×6 k-mesh): 19 s on 16 vCPUs (Intel Xeon)"}, {"method": "HSE06+D3", "program": "our DFT code", "structure_from": "HSE06+D3", "calculation": "lattice dynamics at Γ", "values": {"highest phonon at Γ without LO–TO splitting": 174}, "minus_measured": {"highest phonon at Γ without LO–TO splitting": 30}, "vCPU_hours": 0.067, "longest_run": "Our DFT code, HSE06+D3 DFPT Γ-point phonons with their ground state (2 atoms, 6×6×6 k-mesh): 15 s on 16 vCPUs (Intel Xeon)"}, {"method": "HSEsol", "program": "our DFT code", "structure_from": "HSEsol", "calculation": "lattice dynamics at Γ", "values": {"highest phonon at Γ without LO–TO splitting": 143}, "minus_measured": {"highest phonon at Γ without LO–TO splitting": -1}, "vCPU_hours": 0.26, "longest_run": "Our DFT code, HSEsol DFPT Γ-point phonons with their ground state (2 atoms, 6×6×6 k-mesh): 58 s on 16 vCPUs (Intel Xeon)"}, {"method": "PBE0", "program": "our DFT code", "structure_from": "PBE0", "calculation": "lattice dynamics at Γ", "values": {"highest phonon at Γ without LO–TO splitting": 118}, "minus_measured": {"highest phonon at Γ without LO–TO splitting": -26}, "vCPU_hours": 0.093, "longest_run": "Our DFT code, PBE0 DFPT Γ-point phonons with their ground state (2 atoms, 6×6×6 k-mesh): 21 s on 16 vCPUs (Intel Xeon)"}, {"method": "r²SCAN0", "program": "our DFT code", "structure_from": "r²SCAN0", "calculation": "lattice dynamics at Γ", "values": {"highest phonon at Γ without LO–TO splitting": 123}, "minus_measured": {"highest phonon at Γ without LO–TO splitting": -21}, "vCPU_hours": 0.08, "longest_run": "Our DFT code, r²SCAN0 DFPT Γ-point phonons with their ground state (2 atoms, 6×6×6 k-mesh): 18 s on 16 vCPUs (Intel Xeon)"}, {"method": "r²SCANh", "program": "our DFT code", "structure_from": "r²SCANh", "calculation": "lattice dynamics at Γ", "values": {"highest phonon at Γ without LO–TO splitting": 122}, "minus_measured": {"highest phonon at Γ without LO–TO splitting": -22}, "vCPU_hours": 0.089, "longest_run": "Our DFT code, r²SCANh DFPT Γ-point phonons with their ground state (2 atoms, 6×6×6 k-mesh): 20 s on 16 vCPUs (Intel Xeon)"}]}, "without_a_value": [{"methods": ["lattice dynamics at Γ, on revTPSS in VASP"], "why": "Our set-up doesn't run it: It has no ground state to start from."}, {"methods": ["lattice dynamics at Γ, on r²SCAN-L in VASP"], "why": "Our set-up doesn't run it: It has no ground state to start from."}, {"methods": ["lattice dynamics at Γ, on OFR2 in VASP"], "why": "Our set-up doesn't run it: It has no ground state to start from."}]}